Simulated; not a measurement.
{"formula": "CsYTe3O8", "space_group": "R-3", "property": "cell", "units": {"volume": "Å³ per atom", "a": "Å", "c": "Å"}, "notes": ["The measured volume is a single paper's, mostly at room temperature, and other papers' can differ from it by 1 or 2%.", "A calculated cell leaves out zero-point and thermal expansion, unless its method names them.", "The starting structure is a measured one from the Crystallography Open Database, with 26 atoms in the primitive cell.", "A method without structure_from relaxed the crystal itself. Its time sums all of its runs on this crystal, with any search of magnetic orders. A method with structure_from starts from that ground state, whose runs its time leaves out, and so does one with relaxed_again_from, which then relaxes the crystal by its own method. Runs on elements and free atoms, which many crystals share, are mostly left out too. Machines differ, so like runs' times can differ severalfold. K-points are counted before symmetry."], "measured": [{"quantity": "volume", "value": 17.48, "conditions": "at 298 K", "source": "Kim et al., Inorganic Chemistry, 2014; COD 4341956"}, {"quantity": "a", "value": 7.377, "conditions": "at 298 K", "source": "Kim et al., Inorganic Chemistry, 2014; COD 4341956"}, {"quantity": "c", "value": 28.933, "conditions": "at 298 K", "source": "Kim et al., Inorganic Chemistry, 2014; COD 4341956"}], "calculated": {"the local density approximation": [{"method": "LDA", "program": "our DFT code", "values": {"volume": 16.31, "a": 7.19, "c": 28.416}, "minus_measured": {"volume": -1.17, "a": -0.187, "c": -0.517}, "volume_above_measured_percent": -6.7, "vCPU_hours": 0.16, "longest_run": "Our DFT code, LDA single point (26 atoms, 108 k-points): 11 s on 4 vCPUs (AMD EPYC)"}], "GGAs": [{"method": "BLYP", "program": "our DFT code", "values": {"volume": 19.34, "a": 7.587, "c": 30.252}, "minus_measured": {"volume": 1.86, "a": 0.21, "c": 1.319}, "volume_above_measured_percent": 10.6, "vCPU_hours": 0.12, "longest_run": "Our DFT code, BLYP single point (26 atoms, 25 k-points, spin-polarised): 11 s on 4 vCPUs (AMD EPYC)"}, {"method": "PBE", "program": "VASP 6.6.1", "values": {"volume": 18.23, "a": 7.452, "c": 29.565}, "minus_measured": {"volume": 0.75, "a": 0.075, "c": 0.632}, "volume_above_measured_percent": 4.3}, {"method": "PBE", "program": "our DFT code", "values": {"volume": 18.28, "a": 7.461, "c": 29.571}, "minus_measured": {"volume": 0.8, "a": 0.084, "c": 0.638}, "volume_above_measured_percent": 4.5, "vCPU_hours": 0.18, "longest_run": "Our DFT code, PBE relaxation (26 atoms, 25 k-points, 8 steps): 11 s on 16 vCPUs (AMD EPYC)"}, {"method": "PBEsol", "program": "our DFT code", "values": {"volume": 17.11, "a": 7.309, "c": 28.855}, "minus_measured": {"volume": -0.37, "a": -0.068, "c": -0.078}, "volume_above_measured_percent": -2.1, "vCPU_hours": 0.17, "longest_run": "Our DFT code, PBEsol single point with band energies (26 atoms, 25 k-points, bands at 66 k-points): 12 s on 16 vCPUs (AMD EPYC)"}, {"method": "PBEsol", "program": "VASP 6.6.1", "values": {"volume": 17.09, "a": 7.302, "c": 28.868}, "minus_measured": {"volume": -0.39, "a": -0.075, "c": -0.065}, "volume_above_measured_percent": -2.3}, {"method": "revPBE", "program": "our DFT code", "values": {"volume": 19.04, "a": 7.546, "c": 30.112}, "minus_measured": {"volume": 1.56, "a": 0.169, "c": 1.179}, "volume_above_measured_percent": 8.9, "vCPU_hours": 0.16, "longest_run": "Our DFT code, revPBE relaxation (26 atoms, 25 k-points, 8 steps): 13 s on 16 vCPUs (AMD EPYC)"}, {"method": "RPBE", "program": "our DFT code", "values": {"volume": 19.3, "a": 7.573, "c": 30.302}, "minus_measured": {"volume": 1.82, "a": 0.196, "c": 1.369}, "volume_above_measured_percent": 10.4, "vCPU_hours": 0.11, "longest_run": "Our DFT code, RPBE single point (26 atoms, 81 k-points): 12 s on 4 vCPUs (AMD EPYC)"}], "GGAs with dispersion forces": [{"method": "BEEF-vdW", "program": "VASP 6.6.1", "values": {"volume": 18.48, "a": 7.483, "c": 29.732}, "minus_measured": {"volume": 1.0, "a": 0.106, "c": 0.799}, "volume_above_measured_percent": 5.7}, {"method": "optB86b-vdW", "program": "VASP 6.6.1", "values": {"volume": 17.3, "a": 7.332, "c": 28.979}, "minus_measured": {"volume": -0.18, "a": -0.045, "c": 0.046}, "volume_above_measured_percent": -1.1}, {"method": "PBE+D3", "program": "our DFT code", "values": {"volume": 17.46, "a": 7.361, "c": 29.013}, "minus_measured": {"volume": -0.02, "a": -0.016, "c": 0.08}, "volume_above_measured_percent": -0.1, "vCPU_hours": 0.19, "longest_run": "Our DFT code, PBE+D3 relaxation (26 atoms, 25 k-points, 7 steps): 12 s on 16 vCPUs (Intel Xeon)"}, {"method": "rev-vdW-DF2", "program": "VASP 6.6.1", "values": {"volume": 17.4, "a": 7.346, "c": 29.036}, "minus_measured": {"volume": -0.08, "a": -0.031, "c": 0.103}, "volume_above_measured_percent": -0.5}, {"method": "revPBE+D3", "program": "our DFT code", "values": {"volume": 17.43, "a": 7.36, "c": 28.986}, "minus_measured": {"volume": -0.05, "a": -0.017, "c": 0.053}, "volume_above_measured_percent": -0.3, "vCPU_hours": 0.16, "longest_run": "Our DFT code, revPBE+D3 single point (26 atoms, 25 k-points, spin-polarised): 10 s on 4 vCPUs (AMD EPYC)"}, {"method": "rVV10", "program": "VASP 6.6.1", "values": {"volume": 17.92, "a": 7.429, "c": 29.245}, "minus_measured": {"volume": 0.44, "a": 0.052, "c": 0.312}, "volume_above_measured_percent": 2.5}, {"method": "vdW-DF-cx", "program": "VASP 6.6.1", "values": {"volume": 17.07, "a": 7.298, "c": 28.86}, "minus_measured": {"volume": -0.41, "a": -0.079, "c": -0.073}, "volume_above_measured_percent": -2.4}, {"method": "vdW-DF2", "program": "VASP 6.6.1", "values": {"volume": 19.13, "a": 7.584, "c": 29.952}, "minus_measured": {"volume": 1.65, "a": 0.207, "c": 1.019}, "volume_above_measured_percent": 9.4}, {"method": "vdW-DF3-opt2", "program": "VASP 6.6.1", "values": {"volume": 17.24, "a": 7.323, "c": 28.945}, "minus_measured": {"volume": -0.24, "a": -0.054, "c": 0.012}, "volume_above_measured_percent": -1.4}], "meta-GGAs": [{"method": "LAK", "program": "VASP 6.6.1", "values": {"volume": 17.9, "a": 7.399, "c": 29.455}, "minus_measured": {"volume": 0.42, "a": 0.022, "c": 0.522}, "volume_above_measured_percent": 2.4}, {"method": "MS2", "program": "VASP 6.6.1", "values": {"volume": 17.26, "a": 7.317, "c": 29.031}, "minus_measured": {"volume": -0.22, "a": -0.06, "c": 0.098}, "volume_above_measured_percent": -1.3}, {"method": "revTPSS", "program": "VASP 6.6.1", "values": {"volume": 17.39, "a": 7.329, "c": 29.17}, "minus_measured": {"volume": -0.09, "a": -0.048, "c": 0.237}, "volume_above_measured_percent": -0.5}, {"method": "r²SCAN", "program": "our DFT code", "values": {"volume": 17.44, "a": 7.341, "c": 29.149}, "minus_measured": {"volume": -0.04, "a": -0.036, "c": 0.216}, "volume_above_measured_percent": -0.2, "vCPU_hours": 0.19, "longest_run": "Our DFT code, r²SCAN single point (26 atoms, 25 k-points, spin-polarised): 13 s on 4 vCPUs (AMD EPYC)"}, {"method": "r²SCAN", "program": "VASP 6.6.1", "values": {"volume": 17.4, "a": 7.336, "c": 29.126}, "minus_measured": {"volume": -0.08, "a": -0.041, "c": 0.193}, "volume_above_measured_percent": -0.5}, {"method": "r²SCAN+D3", "program": "our DFT code", "values": {"volume": 17.1, "a": 7.298, "c": 28.919}, "minus_measured": {"volume": -0.38, "a": -0.079, "c": -0.014}, "volume_above_measured_percent": -2.2, "vCPU_hours": 0.26, "longest_run": "Our DFT code, r²SCAN+D3 single point (26 atoms, 81 k-points): 18 s on 16 vCPUs (Intel Xeon)"}, {"method": "r²SCAN+D4", "program": "our DFT code", "values": {"volume": 17.16, "a": 7.306, "c": 28.96}, "minus_measured": {"volume": -0.32, "a": -0.071, "c": 0.027}, "volume_above_measured_percent": -1.8, "vCPU_hours": 0.24, "longest_run": "Our DFT code, r²SCAN+D4 relaxation (26 atoms, 25 k-points, 7 steps): 14 s on 16 vCPUs (AMD EPYC)"}, {"method": "r²SCAN+rVV10", "program": "our DFT code", "values": {"volume": 17.0, "a": 7.284, "c": 28.86}, "minus_measured": {"volume": -0.48, "a": -0.093, "c": -0.073}, "volume_above_measured_percent": -2.8, "vCPU_hours": 0.25, "longest_run": "Our DFT code, r²SCAN+rVV10 relaxation (26 atoms, 25 k-points, 7 steps): 12 s on 16 vCPUs (AMD EPYC)"}, {"method": "SCAN", "program": "VASP 6.6.1", "values": {"volume": 17.32, "a": 7.326, "c": 29.064}, "minus_measured": {"volume": -0.16, "a": -0.051, "c": 0.131}, "volume_above_measured_percent": -0.9}], "hybrid functionals": [{"method": "B3LYP", "program": "our DFT code", "values": {"volume": 18.39, "a": 7.455, "c": 29.798}, "minus_measured": {"volume": 0.91, "a": 0.078, "c": 0.865}, "volume_above_measured_percent": 5.2, "vCPU_hours": 0.77, "longest_run": "Our DFT code, B3LYP relaxation (26 atoms, 16 k-points, 7 steps): 93 s on 16 vCPUs (AMD EPYC)"}, {"method": "HSE06", "program": "our DFT code", "values": {"volume": 17.46, "a": 7.337, "c": 29.214}, "minus_measured": {"volume": -0.02, "a": -0.04, "c": 0.281}, "volume_above_measured_percent": -0.1, "vCPU_hours": 0.88, "longest_run": "Our DFT code, HSE06 relaxation (26 atoms, 16 k-points, 7 steps): 2.1 min on 16 vCPUs (Intel Xeon)"}, {"method": "HSE06", "program": "VASP 6.6.1", "values": {"volume": 17.41, "a": 7.323, "c": 29.24}, "minus_measured": {"volume": -0.07, "a": -0.054, "c": 0.307}, "volume_above_measured_percent": -0.4}, {"method": "HSE06+D3", "program": "our DFT code", "values": {"volume": 16.61, "a": 7.228, "c": 28.629}, "minus_measured": {"volume": -0.87, "a": -0.149, "c": -0.304}, "volume_above_measured_percent": -5.0, "vCPU_hours": 0.74, "longest_run": "Our DFT code, HSE06+D3 relaxation (26 atoms, 16 k-points, 8 steps): 61 s on 16 vCPUs (AMD EPYC)"}, {"method": "HSEsol", "program": "our DFT code", "values": {"volume": 16.76, "a": 7.244, "c": 28.777}, "minus_measured": {"volume": -0.72, "a": -0.133, "c": -0.156}, "volume_above_measured_percent": -4.1, "vCPU_hours": 3.2, "longest_run": "Our DFT code, HSEsol relaxation (26 atoms, 16 k-points, 8 steps): 8.2 min on 16 vCPUs (AMD EPYC)"}, {"method": "PBE0", "program": "our DFT code", "values": {"volume": 17.44, "a": 7.333, "c": 29.21}, "minus_measured": {"volume": -0.04, "a": -0.044, "c": 0.277}, "volume_above_measured_percent": -0.3, "vCPU_hours": 0.8, "longest_run": "Our DFT code, PBE0 relaxation (26 atoms, 16 k-points, 7 steps): 88 s on 16 vCPUs (AMD EPYC)"}, {"method": "r²SCAN0", "program": "our DFT code", "values": {"volume": 17.04, "a": 7.272, "c": 29.021}, "minus_measured": {"volume": -0.44, "a": -0.105, "c": 0.088}, "volume_above_measured_percent": -2.5, "vCPU_hours": 1.1, "longest_run": "Our DFT code, r²SCAN0 relaxation (26 atoms, 16 k-points, 9 steps): 2.5 min on 16 vCPUs (Intel Xeon)"}, {"method": "r²SCANh", "program": "our DFT code", "values": {"volume": 17.29, "a": 7.314, "c": 29.103}, "minus_measured": {"volume": -0.19, "a": -0.063, "c": 0.17}, "volume_above_measured_percent": -1.1, "vCPU_hours": 0.55, "longest_run": "Our DFT code, r²SCANh relaxation (26 atoms, 16 k-points, 7 steps): 48 s on 16 vCPUs (AMD EPYC)"}]}, "without_a_value": [{"methods": ["AM05 in VASP"], "why": "Our set-up doesn't run it."}, {"methods": ["optB88-vdW in VASP"], "why": "Our set-up doesn't run it."}, {"methods": ["r²SCAN in ABINIT"]}, {"methods": ["r²SCAN-L in VASP"], "why": "Our set-up doesn't run it."}, {"methods": ["OFR2 in VASP"], "why": "Our set-up doesn't run it."}]}